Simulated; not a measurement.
{"formula": "LiCl", "space_group": "Fm-3m", "property": "stiffness", "units": {"bulk modulus": "GPa", "elastic constant C₁₁": "GPa", "elastic constant C₁₂": "GPa", "elastic constant C₄₄": "GPa"}, "notes": ["Crystals usually soften as they warm, so a modulus that is measured at room temperature tends to lie below the true one at 0 K.", "The starting structure is a measured one from the Crystallography Open Database, with 2 atoms in the primitive cell.", "A method without structure_from relaxed the crystal itself. Its time sums all of its runs on this crystal, with any search of magnetic orders. A method with structure_from starts from that ground state, whose runs its time leaves out, and so does one with relaxed_again_from, which then relaxes the crystal by its own method. Runs on elements and free atoms, which many crystals share, are mostly left out too. Machines differ, so like runs' times can differ severalfold. K-points are counted before symmetry."], "measured": [{"quantity": "bulk modulus", "value": 35.4, "conditions": "at 4.2 K", "source": "quoted by Doll and Stoll, arXiv:cond-mat/9707218, 1997"}, {"quantity": "isotropic Poisson's ratio", "value": 0.245, "conditions": "at 298 K", "source": "quoted by Sanditov et al., Physics of the Solid State, 2021"}, {"quantity": "elastic constant C₁₁", "value": 49.3, "conditions": "at room temperature, on a single crystal", "source": "quoted by Yousefpour and Bhattacharya, arXiv:2612.09144, 2026"}, {"quantity": "elastic constant C₁₂", "value": 23.1, "conditions": "at room temperature, on a single crystal", "source": "quoted by Yousefpour and Bhattacharya, arXiv:2612.09144, 2026"}, {"quantity": "elastic constant C₄₄", "value": 24.9, "conditions": "at room temperature, on a single crystal", "source": "quoted by Yousefpour and Bhattacharya, arXiv:2612.09144, 2026"}], "calculated": {"learned potentials": [{"method": "PET-MAD, Reuss's bound at 300 K, on a structure that the potential relaxed and DFT didn't", "program": "the learned potential PET-MAD", "relaxed_again_from": "r²SCAN", "calculation": "quasi-harmonic phonons in a learned potential", "values": {"bulk modulus": 31.0}, "details": {"bulk modulus": "and 35.1 at 0 K without vibrations"}, "minus_measured": {"bulk modulus": -4.4}, "vCPU_hours": 0.039, "longest_run": "The learned potential PET-MAD, relaxation, and quasi-harmonic phonons in supercells (2-atom unit cell): 26 s on 4 vCPUs (AMD EPYC)"}, {"method": "PET-OMAD, Reuss's bound at 300 K, on a structure that the potential relaxed and DFT didn't", "program": "the learned potential PET-OMAD", "relaxed_again_from": "r²SCAN", "calculation": "quasi-harmonic phonons in a learned potential", "values": {"bulk modulus": 25.8}, "details": {"bulk modulus": "and 36.0 at 0 K without vibrations"}, "minus_measured": {"bulk modulus": -9.6}, "vCPU_hours": 0.037, "longest_run": "The learned potential PET-OMAD, relaxation, and quasi-harmonic phonons in supercells (2-atom unit cell): 23 s on 4 vCPUs (AMD EPYC)"}, {"method": "PET-OMat, Reuss's bound at 300 K, on a structure that the potential relaxed and DFT didn't", "program": "the learned potential PET-OMat", "relaxed_again_from": "r²SCAN", "calculation": "quasi-harmonic phonons in a learned potential", "values": {"bulk modulus": 25.5}, "details": {"bulk modulus": "and 31.4 at 0 K without vibrations"}, "minus_measured": {"bulk modulus": -9.9}, "vCPU_hours": 0.036, "longest_run": "The learned potential PET-OMat, relaxation, and quasi-harmonic phonons in supercells (2-atom unit cell): 24 s on 4 vCPUs (AMD EPYC)"}], "the local density approximation": [{"method": "LDA", "program": "our DFT code", "structure_from": "LDA", "calculation": "small strains", "values": {"bulk modulus": 40.9, "isotropic Poisson's ratio": 0.225, "elastic constant C₁₁": 76.4, "elastic constant C₁₂": 23.2, "elastic constant C₄₄": 28.2}, "minus_measured": {"bulk modulus": 5.5, "isotropic Poisson's ratio": -0.02, "elastic constant C₁₁": 27.1, "elastic constant C₁₂": 0.1, "elastic constant C₄₄": 3.3}, "vCPU_hours": 0.0067, "longest_run": "Our DFT code, LDA relaxation in a fixed cell for the elastic constants (2 atoms, 8×8×8 k-mesh, 1 step): 3 s on 4 vCPUs (Intel Xeon)"}], "GGAs": [{"method": "AM05", "program": "VASP 6.6.1", "structure_from": "AM05", "calculation": "small strains", "values": {"bulk modulus": 30.7, "isotropic Poisson's ratio": 0.22, "elastic constant C₁₁": 53.3, "elastic constant C₁₂": 19.4, "elastic constant C₄₄": 24.4}, "minus_measured": {"bulk modulus": -4.7, "isotropic Poisson's ratio": -0.025, "elastic constant C₁₁": 4.0, "elastic constant C₁₂": -3.7, "elastic constant C₄₄": -0.5}}, {"method": "BLYP", "program": "our DFT code", "structure_from": "BLYP", "calculation": "small strains", "values": {"bulk modulus": 29.0, "isotropic Poisson's ratio": 0.263, "elastic constant C₁₁": 41.1, "elastic constant C₁₂": 23.0, "elastic constant C₄₄": 24.3}, "minus_measured": {"bulk modulus": -6.4, "isotropic Poisson's ratio": 0.018, "elastic constant C₁₁": -8.2, "elastic constant C₁₂": -0.1, "elastic constant C₄₄": -0.6}, "vCPU_hours": 0.0022, "longest_run": "Our DFT code, BLYP relaxation in a fixed cell for the elastic constants (2 atoms, 8×8×8 k-mesh, 1 step): 1 s on 4 vCPUs (Intel Xeon)"}, {"method": "PBE", "program": "our DFT code", "structure_from": "PBE", "calculation": "small strains", "values": {"bulk modulus": 31.9, "isotropic Poisson's ratio": 0.237, "elastic constant C₁₁": 51.7, "elastic constant C₁₂": 21.9, "elastic constant C₄₄": 24.9}, "minus_measured": {"bulk modulus": -3.5, "isotropic Poisson's ratio": -0.008, "elastic constant C₁₁": 2.4, "elastic constant C₁₂": -1.2, "elastic constant C₄₄": 0.0}, "vCPU_hours": 0.0022, "longest_run": "Our DFT code, PBE relaxation in a fixed cell for the elastic constants (2 atoms, 8×8×8 k-mesh, 1 step): 1 s on 4 vCPUs (Intel Xeon)"}, {"method": "PBEsol", "program": "our DFT code", "structure_from": "PBEsol", "calculation": "small strains", "values": {"bulk modulus": 35.2, "isotropic Poisson's ratio": 0.225, "elastic constant C₁₁": 63.6, "elastic constant C₁₂": 21.1, "elastic constant C₄₄": 25.5}, "minus_measured": {"bulk modulus": -0.2, "isotropic Poisson's ratio": -0.02, "elastic constant C₁₁": 14.3, "elastic constant C₁₂": -2.0, "elastic constant C₄₄": 0.6}, "vCPU_hours": 0.0022, "longest_run": "Our DFT code, PBEsol relaxation in a fixed cell for the elastic constants (2 atoms, 8×8×8 k-mesh, 1 step): 1 s on 4 vCPUs (Intel Xeon)"}, {"method": "PBEsol, Reuss's bound at 300 K, on the crystal relaxed again in that", "program": "Our DFT code; the learned potential PET-OMAD; the learned potential PET-MAD; the learned potential PET-OMat", "relaxed_again_from": "r²SCAN", "calculation": "quasi-harmonic phonons", "notes": ["Learned potentials only chose its wavevectors and screened its stability."], "values": {"bulk modulus": 29.2}, "details": {"bulk modulus": "and 35.1 at 0 K without vibrations"}, "minus_measured": {"bulk modulus": -6.2}, "vCPU_hours": 0.13, "longest_run": "Our DFT code, PBEsol single point (8 atoms, 84 k-points): 13 s on 4 vCPUs (Intel Xeon)"}, {"method": "revPBE", "program": "our DFT code", "structure_from": "revPBE", "calculation": "small strains", "values": {"bulk modulus": 27.4, "isotropic Poisson's ratio": 0.244, "elastic constant C₁₁": 41.5, "elastic constant C₁₂": 20.4, "elastic constant C₄₄": 23.3}, "minus_measured": {"bulk modulus": -8.0, "isotropic Poisson's ratio": -0.001, "elastic constant C₁₁": -7.8, "elastic constant C₁₂": -2.7, "elastic constant C₄₄": -1.6}, "vCPU_hours": 0.0067, "longest_run": "Our DFT code, revPBE relaxation in a fixed cell for the elastic constants (2 atoms, 8×8×8 k-mesh, 1 step): 3 s on 4 vCPUs (Intel Xeon)"}, {"method": "RPBE", "program": "our DFT code", "structure_from": "RPBE", "calculation": "small strains", "values": {"bulk modulus": 27.4, "isotropic Poisson's ratio": 0.249, "elastic constant C₁₁": 40.3, "elastic constant C₁₂": 20.9, "elastic constant C₄₄": 23.5}, "minus_measured": {"bulk modulus": -8.0, "isotropic Poisson's ratio": 0.004, "elastic constant C₁₁": -9.0, "elastic constant C₁₂": -2.2, "elastic constant C₄₄": -1.4}, "vCPU_hours": 0.0022, "longest_run": "Our DFT code, RPBE relaxation in a fixed cell for the elastic constants (2 atoms, 8×8×8 k-mesh, 1 step): 1 s on 4 vCPUs (Intel Xeon)"}], "GGAs with dispersion forces": [{"method": "BEEF-vdW", "program": "VASP 6.6.1", "structure_from": "BEEF-vdW", "calculation": "small strains", "values": {"bulk modulus": 32.5, "isotropic Poisson's ratio": 0.23, "elastic constant C₁₁": 52.7, "elastic constant C₁₂": 22.3, "elastic constant C₄₄": 26.8}, "minus_measured": {"bulk modulus": -2.9, "isotropic Poisson's ratio": -0.015, "elastic constant C₁₁": 3.4, "elastic constant C₁₂": -0.8, "elastic constant C₄₄": 1.9}}, {"method": "optB86b-vdW", "program": "VASP 6.6.1", "structure_from": "optB86b-vdW", "calculation": "small strains", "values": {"bulk modulus": 34.8, "isotropic Poisson's ratio": 0.218, "elastic constant C₁₁": 62.9, "elastic constant C₁₂": 20.7, "elastic constant C₄₄": 26.4}, "minus_measured": {"bulk modulus": -0.6, "isotropic Poisson's ratio": -0.027, "elastic constant C₁₁": 13.6, "elastic constant C₁₂": -2.4, "elastic constant C₄₄": 1.5}}, {"method": "optB88-vdW", "program": "VASP 6.6.1", "structure_from": "optB88-vdW", "calculation": "small strains", "values": {"bulk modulus": 35.2, "isotropic Poisson's ratio": 0.226, "elastic constant C₁₁": 61.5, "elastic constant C₁₂": 22.1, "elastic constant C₄₄": 26.7}, "minus_measured": {"bulk modulus": -0.2, "isotropic Poisson's ratio": -0.019, "elastic constant C₁₁": 12.2, "elastic constant C₁₂": -1.0, "elastic constant C₄₄": 1.8}}, {"method": "PBE+D3", "program": "our DFT code", "structure_from": "PBE+D3", "calculation": "small strains", "values": {"bulk modulus": 37.4, "isotropic Poisson's ratio": 0.218, "elastic constant C₁₁": 68.4, "elastic constant C₁₂": 21.9, "elastic constant C₄₄": 27.9}, "minus_measured": {"bulk modulus": 2.0, "isotropic Poisson's ratio": -0.027, "elastic constant C₁₁": 19.1, "elastic constant C₁₂": -1.2, "elastic constant C₄₄": 3.0}, "vCPU_hours": 0.0022, "longest_run": "Our DFT code, PBE+D3 relaxation in a fixed cell for the elastic constants (2 atoms, 8×8×8 k-mesh, 1 step): 1 s on 4 vCPUs (Intel Xeon)"}, {"method": "rev-vdW-DF2", "program": "VASP 6.6.1", "structure_from": "rev-vdW-DF2", "calculation": "small strains", "values": {"bulk modulus": 34.3, "isotropic Poisson's ratio": 0.22, "elastic constant C₁₁": 61.2, "elastic constant C₁₂": 20.9, "elastic constant C₄₄": 26.2}, "minus_measured": {"bulk modulus": -1.1, "isotropic Poisson's ratio": -0.025, "elastic constant C₁₁": 11.9, "elastic constant C₁₂": -2.2, "elastic constant C₄₄": 1.3}}, {"method": "revPBE+D3", "program": "our DFT code", "structure_from": "revPBE+D3", "calculation": "small strains", "values": {"bulk modulus": 38.3, "isotropic Poisson's ratio": 0.201, "elastic constant C₁₁": 75.3, "elastic constant C₁₂": 19.8, "elastic constant C₄₄": 29.1}, "minus_measured": {"bulk modulus": 2.9, "isotropic Poisson's ratio": -0.044, "elastic constant C₁₁": 26.0, "elastic constant C₁₂": -3.3, "elastic constant C₄₄": 4.2}, "vCPU_hours": 0.0044, "longest_run": "Our DFT code, revPBE+D3 relaxation in a fixed cell for the elastic constants (2 atoms, 8×8×8 k-mesh, 1 step): 3 s on 4 vCPUs (Intel Xeon)"}, {"method": "rVV10", "program": "VASP 6.6.1", "structure_from": "rVV10", "calculation": "small strains", "values": {"bulk modulus": 36.2, "isotropic Poisson's ratio": 0.24, "elastic constant C₁₁": 61.2, "elastic constant C₁₂": 23.8, "elastic constant C₄₄": 26.1}, "minus_measured": {"bulk modulus": 0.8, "isotropic Poisson's ratio": -0.005, "elastic constant C₁₁": 11.9, "elastic constant C₁₂": 0.7, "elastic constant C₄₄": 1.2}}, {"method": "vdW-DF-cx", "program": "VASP 6.6.1", "structure_from": "vdW-DF-cx", "calculation": "small strains", "values": {"bulk modulus": 34.5, "isotropic Poisson's ratio": 0.215, "elastic constant C₁₁": 64.7, "elastic constant C₁₂": 19.4, "elastic constant C₄₄": 25.5}, "minus_measured": {"bulk modulus": -0.9, "isotropic Poisson's ratio": -0.03, "elastic constant C₁₁": 15.4, "elastic constant C₁₂": -3.7, "elastic constant C₄₄": 0.6}}, {"method": "vdW-DF2", "program": "VASP 6.6.1", "structure_from": "vdW-DF2", "calculation": "small strains", "values": {"bulk modulus": 32.6, "isotropic Poisson's ratio": 0.25, "elastic constant C₁₁": 49.9, "elastic constant C₁₂": 24.0, "elastic constant C₄₄": 25.9}, "minus_measured": {"bulk modulus": -2.8, "isotropic Poisson's ratio": 0.005, "elastic constant C₁₁": 0.6, "elastic constant C₁₂": 0.9, "elastic constant C₄₄": 1.0}}, {"method": "vdW-DF3-opt2", "program": "VASP 6.6.1", "structure_from": "vdW-DF3-opt2", "calculation": "small strains", "values": {"bulk modulus": 35.7, "isotropic Poisson's ratio": 0.221, "elastic constant C₁₁": 64.4, "elastic constant C₁₂": 21.4, "elastic constant C₄₄": 26.8}, "minus_measured": {"bulk modulus": 0.3, "isotropic Poisson's ratio": -0.024, "elastic constant C₁₁": 15.1, "elastic constant C₁₂": -1.7, "elastic constant C₄₄": 1.9}}], "meta-GGAs": [{"method": "LAK", "program": "VASP 6.6.1", "relaxed_again_from": "LAK", "calculation": "small strains", "values": {"bulk modulus": 35.7, "isotropic Poisson's ratio": 0.238, "elastic constant C₁₁": 57.8, "elastic constant C₁₂": 24.6, "elastic constant C₄₄": 27.8}, "minus_measured": {"bulk modulus": 0.3, "isotropic Poisson's ratio": -0.007, "elastic constant C₁₁": 8.5, "elastic constant C₁₂": 1.5, "elastic constant C₄₄": 2.9}, "notes_on_the_results": {"notes": ["VASP left the PAW compensation charge out of the functional (LNOAUGXC), except in each run's rough start in PBEsol."]}}, {"method": "MS2", "program": "VASP 6.6.1", "structure_from": "MS2", "calculation": "small strains", "values": {"bulk modulus": 37.4, "isotropic Poisson's ratio": 0.232, "elastic constant C₁₁": 63.2, "elastic constant C₁₂": 24.5, "elastic constant C₄₄": 28.5}, "minus_measured": {"bulk modulus": 2.0, "isotropic Poisson's ratio": -0.013, "elastic constant C₁₁": 13.9, "elastic constant C₁₂": 1.4, "elastic constant C₄₄": 3.6}}, {"method": "r²SCAN", "program": "our DFT code", "structure_from": "r²SCAN", "calculation": "small strains", "values": {"bulk modulus": 34.8, "isotropic Poisson's ratio": 0.221, "elastic constant C₁₁": 60.8, "elastic constant C₁₂": 21.9, "elastic constant C₄₄": 27.4}, "minus_measured": {"bulk modulus": -0.6, "isotropic Poisson's ratio": -0.024, "elastic constant C₁₁": 11.5, "elastic constant C₁₂": -1.2, "elastic constant C₄₄": 2.5}, "vCPU_hours": 0.0078, "longest_run": "Our DFT code, r²SCAN relaxation in a fixed cell for the elastic constants (2 atoms, 8×8×8 k-mesh, 1 step): 5 s on 4 vCPUs (Intel Xeon)"}, {"method": "r²SCAN", "program": "VASP 6.6.1", "structure_from": "r²SCAN", "calculation": "small strains", "values": {"bulk modulus": 35.9, "isotropic Poisson's ratio": 0.225, "elastic constant C₁₁": 63.3, "elastic constant C₁₂": 22.2, "elastic constant C₄₄": 27.0}, "minus_measured": {"bulk modulus": 0.5, "isotropic Poisson's ratio": -0.02, "elastic constant C₁₁": 14.0, "elastic constant C₁₂": -0.9, "elastic constant C₄₄": 2.1}}, {"method": "r²SCAN+D3", "program": "our DFT code", "structure_from": "r²SCAN+D3", "calculation": "small strains", "values": {"bulk modulus": 37.4, "isotropic Poisson's ratio": 0.213, "elastic constant C₁₁": 68.5, "elastic constant C₁₂": 21.9, "elastic constant C₄₄": 28.9}, "minus_measured": {"bulk modulus": 2.0, "isotropic Poisson's ratio": -0.032, "elastic constant C₁₁": 19.2, "elastic constant C₁₂": -1.2, "elastic constant C₄₄": 4.0}, "vCPU_hours": 0.01, "longest_run": "Our DFT code, r²SCAN+D3 relaxation in a fixed cell for the elastic constants (2 atoms, 8×8×8 k-mesh, 1 step): 7 s on 4 vCPUs (Intel Xeon)"}, {"method": "r²SCAN+D4", "program": "our DFT code", "structure_from": "r²SCAN+D4", "calculation": "small strains", "values": {"bulk modulus": 35.9, "isotropic Poisson's ratio": 0.218, "elastic constant C₁₁": 63.8, "elastic constant C₁₂": 22.0, "elastic constant C₄₄": 28.0}, "minus_measured": {"bulk modulus": 0.5, "isotropic Poisson's ratio": -0.027, "elastic constant C₁₁": 14.5, "elastic constant C₁₂": -1.1, "elastic constant C₄₄": 3.1}, "vCPU_hours": 0.014, "longest_run": "Our DFT code, r²SCAN+D4 relaxation in a fixed cell for the elastic constants (2 atoms, 8×8×8 k-mesh, 1 step): 5 s on 4 vCPUs (Intel Xeon)"}, {"method": "r²SCAN+rVV10", "program": "our DFT code", "structure_from": "r²SCAN+rVV10", "calculation": "small strains", "values": {"bulk modulus": 36.9, "isotropic Poisson's ratio": 0.217, "elastic constant C₁₁": 66.8, "elastic constant C₁₂": 22.0, "elastic constant C₄₄": 28.2}, "minus_measured": {"bulk modulus": 1.5, "isotropic Poisson's ratio": -0.028, "elastic constant C₁₁": 17.5, "elastic constant C₁₂": -1.1, "elastic constant C₄₄": 3.3}, "vCPU_hours": 0.013, "longest_run": "Our DFT code, r²SCAN+rVV10 relaxation in a fixed cell for the elastic constants (2 atoms, 8×8×8 k-mesh, 1 step): 10 s on 4 vCPUs (Intel Xeon)"}, {"method": "r²SCAN, Reuss's bound at 300 K", "program": "Our DFT code; the learned potential PET-OMAD; the learned potential PET-MAD; the learned potential PET-OMat", "structure_from": "r²SCAN", "calculation": "quasi-harmonic phonons", "notes": ["Learned potentials only chose its wavevectors and screened its stability."], "values": {"bulk modulus": 28.9}, "details": {"bulk modulus": "and 34.8 at 0 K without vibrations"}, "minus_measured": {"bulk modulus": -6.5}, "vCPU_hours": 0.2, "longest_run": "Our DFT code, r²SCAN single point (8 atoms, 84 k-points): 32 s on 4 vCPUs (Intel Xeon)"}, {"method": "SCAN", "program": "VASP 6.6.1", "relaxed_again_from": "SCAN", "calculation": "small strains", "values": {"bulk modulus": 35.6, "isotropic Poisson's ratio": 0.222, "elastic constant C₁₁": 62.1, "elastic constant C₁₂": 22.3, "elastic constant C₄₄": 27.7}, "minus_measured": {"bulk modulus": 0.2, "isotropic Poisson's ratio": -0.023, "elastic constant C₁₁": 12.8, "elastic constant C₁₂": -0.8, "elastic constant C₄₄": 2.8}, "notes_on_the_results": {"notes": ["VASP left the PAW compensation charge out of the functional (LNOAUGXC), except in each run's rough start in PBEsol."]}}], "hybrid functionals": [{"method": "B3LYP", "program": "our DFT code", "structure_from": "B3LYP", "calculation": "small strains in a hybrid", "notes": ["Our DFT code strained the relaxed crystal in B3LYP. Its stresses are corrected for a coarse k-mesh by runs of r²SCAN."], "values": {"bulk modulus": 31.6, "isotropic Poisson's ratio": 0.253, "elastic constant C₁₁": 46.7, "elastic constant C₁₂": 24.0, "elastic constant C₄₄": 26.1}, "minus_measured": {"bulk modulus": -3.8, "isotropic Poisson's ratio": 0.008, "elastic constant C₁₁": -2.6, "elastic constant C₁₂": 0.9, "elastic constant C₄₄": 1.2}, "vCPU_hours": 0.06, "longest_run": "Our DFT code, B3LYP relaxation in a fixed cell for the elastic constants (2 atoms, 5×5×5 k-mesh, 1 step): 5 s on 16 vCPUs (AMD EPYC)"}, {"method": "HSE06", "program": "our DFT code", "structure_from": "HSE06", "calculation": "small strains in HSE06", "notes": ["Our DFT code strained the relaxed crystal in HSE06. Its stresses are corrected for a coarse k-mesh by runs of r²SCAN."], "values": {"bulk modulus": 33.7, "isotropic Poisson's ratio": 0.231, "elastic constant C₁₁": 55.9, "elastic constant C₁₂": 22.6, "elastic constant C₄₄": 26.8}, "minus_measured": {"bulk modulus": -1.7, "isotropic Poisson's ratio": -0.014, "elastic constant C₁₁": 6.6, "elastic constant C₁₂": -0.5, "elastic constant C₄₄": 1.9}, "vCPU_hours": 0.051, "longest_run": "Our DFT code, r²SCAN relaxation in a fixed cell for the elastic constants (2 atoms, 8×8×8 k-mesh, 1 step): 5 s on 4 vCPUs (Intel Xeon)"}, {"method": "HSE06+D3", "program": "our DFT code", "structure_from": "HSE06+D3", "calculation": "small strains in HSE06", "notes": ["Our DFT code strained the relaxed crystal in HSE06+D3. Its stresses are corrected for a coarse k-mesh by runs of r²SCAN+rVV10."], "values": {"bulk modulus": 39.5, "isotropic Poisson's ratio": 0.211, "elastic constant C₁₁": 73.6, "elastic constant C₁₂": 22.4, "elastic constant C₄₄": 30.2}, "minus_measured": {"bulk modulus": 4.1, "isotropic Poisson's ratio": -0.034, "elastic constant C₁₁": 24.3, "elastic constant C₁₂": -0.7, "elastic constant C₄₄": 5.3}, "vCPU_hours": 0.19, "longest_run": "Our DFT code, HSE06+D3 relaxation in a fixed cell for the elastic constants (2 atoms, 5×5×5 k-mesh, 1 step): 25 s on 16 vCPUs (Intel Xeon)"}, {"method": "HSEsol", "program": "our DFT code", "structure_from": "HSEsol", "calculation": "small strains in a hybrid", "notes": ["Our DFT code strained the relaxed crystal in HSEsol. Its stresses are corrected for a coarse k-mesh by runs of r²SCAN."], "values": {"bulk modulus": 36.5, "isotropic Poisson's ratio": 0.223, "elastic constant C₁₁": 65.0, "elastic constant C₁₂": 22.2, "elastic constant C₄₄": 27.2}, "minus_measured": {"bulk modulus": 1.1, "isotropic Poisson's ratio": -0.022, "elastic constant C₁₁": 15.7, "elastic constant C₁₂": -0.9, "elastic constant C₄₄": 2.3}, "vCPU_hours": 0.054, "longest_run": "Our DFT code, HSEsol relaxation in a fixed cell for the elastic constants (2 atoms, 5×5×5 k-mesh, 1 step): 5 s on 16 vCPUs (AMD EPYC)"}, {"method": "PBE0", "program": "our DFT code", "structure_from": "PBE0", "calculation": "small strains in a hybrid", "notes": ["Our DFT code strained the relaxed crystal in PBE0. Its stresses are corrected for a coarse k-mesh by runs of r²SCAN."], "values": {"bulk modulus": 33.8, "isotropic Poisson's ratio": 0.23, "elastic constant C₁₁": 56.4, "elastic constant C₁₂": 22.5, "elastic constant C₄₄": 26.7}, "minus_measured": {"bulk modulus": -1.6, "isotropic Poisson's ratio": -0.015, "elastic constant C₁₁": 7.1, "elastic constant C₁₂": -0.6, "elastic constant C₄₄": 1.8}, "vCPU_hours": 0.069, "longest_run": "Our DFT code, r²SCAN relaxation in a fixed cell for the elastic constants (2 atoms, 8×8×8 k-mesh, 1 step): 5 s on 4 vCPUs (Intel Xeon)"}, {"method": "r²SCAN0", "program": "our DFT code", "structure_from": "r²SCAN0", "calculation": "small strains in a hybrid", "notes": ["Our DFT code strained the relaxed crystal in r²SCAN0. Its stresses are corrected for a coarse k-mesh by runs of r²SCAN."], "values": {"bulk modulus": 35.8, "isotropic Poisson's ratio": 0.22, "elastic constant C₁₁": 62.5, "elastic constant C₁₂": 22.4, "elastic constant C₄₄": 28.3}, "minus_measured": {"bulk modulus": 0.4, "isotropic Poisson's ratio": -0.025, "elastic constant C₁₁": 13.2, "elastic constant C₁₂": -0.7, "elastic constant C₄₄": 3.4}, "vCPU_hours": 0.087, "longest_run": "Our DFT code, r²SCAN0 relaxation in a fixed cell for the elastic constants (2 atoms, 5×5×5 k-mesh, 1 step): 8 s on 16 vCPUs (AMD EPYC)"}, {"method": "r²SCANh", "program": "our DFT code", "structure_from": "r²SCANh", "calculation": "small strains in a hybrid", "notes": ["Our DFT code strained the relaxed crystal in r²SCANh. Its stresses are corrected for a coarse k-mesh by runs of r²SCAN."], "values": {"bulk modulus": 35.0, "isotropic Poisson's ratio": 0.22, "elastic constant C₁₁": 60.9, "elastic constant C₁₂": 22.0, "elastic constant C₄₄": 27.7}, "minus_measured": {"bulk modulus": -0.4, "isotropic Poisson's ratio": -0.025, "elastic constant C₁₁": 11.6, "elastic constant C₁₂": -1.1, "elastic constant C₄₄": 2.8}, "vCPU_hours": 0.087, "longest_run": "Our DFT code, r²SCANh relaxation in a fixed cell for the elastic constants (2 atoms, 5×5×5 k-mesh, 1 step): 8 s on 16 vCPUs (AMD EPYC)"}], "the RPA": [{"method": "RPA", "program": "VASP 6.6.1; our DFT code", "structure_from": "r²SCAN", "calculation": "the RPA on the bulk modulus", "uncertainty_of_the_calculation": {"bulk modulus": 2.1}, "values": {"bulk modulus": 36.9}, "minus_measured": {"bulk modulus": 1.5}}], "quantum Monte Carlo and coupled clusters": [{"method": "AFQMC, under hydrostatic pressure", "program": "Our DFT code; VASP 6.6.1", "structure_from": "r²SCAN", "calculation": "AFQMC on the volume", "qualified_as": {"bulk modulus": "in a supercell of 8 atoms, carried to the infinite crystal by the RPA"}, "uncertainty_of_the_calculation": {"bulk modulus": 4.0}, "notes": ["Our DFT code calculated the energy by auxiliary-field quantum Monte Carlo (AFQMC) at 15.11, 16.70 and 18.46 Å³ per atom, in a supercell of 8 atoms at one k-point, with a basis made from PBEsol's orbitals. VASP carried it to the infinite crystal by the random-phase approximation (RPA) on Hartree–Fock orbitals."], "values": {"bulk modulus": 38.5}, "minus_measured": {"bulk modulus": 3.1}}]}, "without_a_value": [{"methods": ["small strains, on revTPSS in VASP"], "why": "Our set-up doesn't run it: It has no ground state to start from."}, {"methods": ["small strains, on OFR2 in VASP"], "why": "Our set-up doesn't run it: It has no ground state to start from."}]}